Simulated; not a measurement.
{"formula": "PbVO3Cl", "space_group": "Pnma", "property": "cell", "units": {"volume": "Å³ per atom", "a": "Å", "b": "Å", "c": "Å"}, "notes": ["The measured volume is a single paper's, mostly at room temperature, and other papers' can differ from it by 1 or 2%.", "A calculated cell leaves out zero-point and thermal expansion, unless its method names them.", "The starting structure is a measured one from the Crystallography Open Database, with 24 atoms in the primitive cell.", "The ground states with a U are in PBE+U (U = 2.4 eV on V).", "A method without structure_from relaxed the crystal itself. Its time sums all of its runs on this crystal, with any search of magnetic orders. A method with structure_from starts from that ground state, whose runs its time leaves out, and so does one with relaxed_again_from, which then relaxes the crystal by its own method. Runs on elements and free atoms, which many crystals share, are mostly left out too. Machines differ, so like runs' times can differ severalfold. K-points are counted before symmetry."], "caution": "Some of these results are doubtful; see the notes after them.", "measured": [{"quantity": "volume", "value": 15.83, "conditions": "at 153 K", "source": "Sahin and Emirdag-Eanes, Zeitschrift für Kristallographie - New Crystal Structures 222, 159, 2007; COD 8102966"}, {"quantity": "a", "value": 10.022, "conditions": "at 153 K", "source": "Sahin and Emirdag-Eanes, Zeitschrift für Kristallographie - New Crystal Structures 222, 159, 2007; COD 8102966"}, {"quantity": "b", "value": 5.287, "conditions": "at 153 K", "source": "Sahin and Emirdag-Eanes, Zeitschrift für Kristallographie - New Crystal Structures 222, 159, 2007; COD 8102966"}, {"quantity": "c", "value": 7.171, "conditions": "at 153 K", "source": "Sahin and Emirdag-Eanes, Zeitschrift für Kristallographie - New Crystal Structures 222, 159, 2007; COD 8102966"}], "calculated": {"the local density approximation": [{"method": "LDA", "program": "our DFT code", "values": {"volume": 14.83, "a": 9.85, "b": 5.183, "c": 6.972}, "minus_measured": {"volume": -1.0, "a": -0.172, "b": -0.104, "c": -0.199}, "volume_above_measured_percent": -6.3, "vCPU_hours": 0.28, "longest_run": "Our DFT code, LDA single point (24 atoms, 36 k-points, spin-polarised): 45 s on 4 vCPUs (Intel Xeon)"}], "GGAs": [{"method": "AM05", "program": "VASP 6.6.1", "values": {"volume": 16.6, "a": 10.419, "b": 5.276, "c": 7.249}, "minus_measured": {"volume": 0.77, "a": 0.397, "b": -0.011, "c": 0.078}, "volume_above_measured_percent": 4.9}, {"method": "BLYP", "program": "our DFT code", "caution": "Some of these results are doubtful; see the notes after them.", "values": {"volume": 20.64, "a": 11.356, "b": 5.357, "c": 8.143}, "minus_measured": {"volume": 4.81, "a": 1.334, "b": 0.07, "c": 0.972}, "volume_above_measured_percent": 30.4, "vCPU_hours": 0.35, "longest_run": "Our DFT code, BLYP single point (24 atoms, 36 k-points, spin-polarised): 42 s on 4 vCPUs (Intel Xeon)", "notes_on_the_results": {"notes": ["Its relaxation moved far from the starting structure, so its bonding may differ from the real crystal's."]}}, {"method": "PBE", "program": "VASP 6.6.1", "values": {"volume": 17.5, "a": 10.621, "b": 5.332, "c": 7.417}, "minus_measured": {"volume": 1.67, "a": 0.599, "b": 0.045, "c": 0.246}, "volume_above_measured_percent": 10.6}, {"method": "PBE", "program": "our DFT code", "values": {"volume": 17.46, "a": 10.607, "b": 5.329, "c": 7.413}, "minus_measured": {"volume": 1.63, "a": 0.585, "b": 0.042, "c": 0.242}, "volume_above_measured_percent": 10.3, "vCPU_hours": 0.29, "longest_run": "Our DFT code, PBE single point (24 atoms, 36 k-points, spin-polarised): 32 s on 4 vCPUs (AMD EPYC)"}, {"method": "PBEsol", "program": "our DFT code", "values": {"volume": 15.68, "a": 10.088, "b": 5.246, "c": 7.112}, "minus_measured": {"volume": -0.15, "a": 0.066, "b": -0.041, "c": -0.059}, "volume_above_measured_percent": -1.0, "vCPU_hours": 0.35, "longest_run": "Our DFT code, PBEsol single point (24 atoms, 36 k-points, spin-polarised): 43 s on 4 vCPUs (Intel Xeon)"}, {"method": "PBEsol", "program": "VASP 6.6.1", "values": {"volume": 15.69, "a": 10.087, "b": 5.247, "c": 7.114}, "minus_measured": {"volume": -0.14, "a": 0.065, "b": -0.04, "c": -0.057}, "volume_above_measured_percent": -0.9}, {"method": "revPBE", "program": "our DFT code", "caution": "Some of these results are doubtful; see the notes after them.", "values": {"volume": 22.8, "a": 12.235, "b": 5.35, "c": 8.358}, "minus_measured": {"volume": 6.97, "a": 2.213, "b": 0.063, "c": 1.187}, "volume_above_measured_percent": 44.0, "vCPU_hours": 0.45, "longest_run": "Our DFT code, revPBE single point (24 atoms, 36 k-points, spin-polarised): 43 s on 4 vCPUs (Intel Xeon)", "notes_on_the_results": {"notes": ["Its relaxation moved far from the starting structure, so its bonding may differ from the real crystal's."]}}, {"method": "RPBE", "program": "our DFT code", "caution": "Some of these results are doubtful; see the notes after them.", "values": {"volume": 23.01, "a": 12.217, "b": 5.36, "c": 8.435}, "minus_measured": {"volume": 7.18, "a": 2.195, "b": 0.073, "c": 1.264}, "volume_above_measured_percent": 45.4, "vCPU_hours": 0.38, "longest_run": "Our DFT code, RPBE single point (24 atoms, 36 k-points, spin-polarised): 44 s on 4 vCPUs (Intel Xeon)", "notes_on_the_results": {"notes": ["Its relaxation moved far from the starting structure, so its bonding may differ from the real crystal's."]}}], "GGAs with dispersion forces": [{"method": "BEEF-vdW", "program": "VASP 6.6.1", "values": {"volume": 18.24, "a": 10.732, "b": 5.358, "c": 7.612}, "minus_measured": {"volume": 2.41, "a": 0.71, "b": 0.071, "c": 0.441}, "volume_above_measured_percent": 15.2}, {"method": "optB86b-vdW", "program": "VASP 6.6.1", "values": {"volume": 15.83, "a": 10.073, "b": 5.274, "c": 7.15}, "minus_measured": {"volume": 0.0, "a": 0.051, "b": -0.013, "c": -0.021}, "volume_above_measured_percent": 0.0}, {"method": "optB88-vdW", "program": "VASP 6.6.1", "values": {"volume": 16.07, "a": 10.133, "b": 5.296, "c": 7.185}, "minus_measured": {"volume": 0.24, "a": 0.111, "b": 0.009, "c": 0.014}, "volume_above_measured_percent": 1.5}, {"method": "PBE+D3", "program": "our DFT code", "values": {"volume": 16.06, "a": 10.123, "b": 5.278, "c": 7.216}, "minus_measured": {"volume": 0.23, "a": 0.101, "b": -0.009, "c": 0.045}, "volume_above_measured_percent": 1.5, "vCPU_hours": 0.33, "longest_run": "Our DFT code, PBE+D3 single point (24 atoms, 36 k-points, spin-polarised): 43 s on 4 vCPUs (Intel Xeon)"}, {"method": "rev-vdW-DF2", "program": "VASP 6.6.1", "values": {"volume": 15.95, "a": 10.11, "b": 5.282, "c": 7.169}, "minus_measured": {"volume": 0.12, "a": 0.088, "b": -0.005, "c": -0.002}, "volume_above_measured_percent": 0.8}, {"method": "revPBE+D3", "program": "our DFT code", "values": {"volume": 16.07, "a": 10.086, "b": 5.28, "c": 7.242}, "minus_measured": {"volume": 0.24, "a": 0.064, "b": -0.007, "c": 0.071}, "volume_above_measured_percent": 1.5, "vCPU_hours": 0.29, "longest_run": "Our DFT code, revPBE+D3 single point (24 atoms, 36 k-points, spin-polarised): 30 s on 4 vCPUs (AMD EPYC)"}, {"method": "rVV10", "program": "VASP 6.6.1", "values": {"volume": 16.22, "a": 10.154, "b": 5.325, "c": 7.201}, "minus_measured": {"volume": 0.39, "a": 0.132, "b": 0.038, "c": 0.03}, "volume_above_measured_percent": 2.5}, {"method": "vdW-DF-cx", "program": "VASP 6.6.1", "values": {"volume": 15.6, "a": 10.016, "b": 5.255, "c": 7.113}, "minus_measured": {"volume": -0.23, "a": -0.006, "b": -0.032, "c": -0.058}, "volume_above_measured_percent": -1.5}, {"method": "vdW-DF2", "program": "VASP 6.6.1", "values": {"volume": 17.54, "a": 10.495, "b": 5.414, "c": 7.409}, "minus_measured": {"volume": 1.71, "a": 0.473, "b": 0.127, "c": 0.238}, "volume_above_measured_percent": 10.8}, {"method": "vdW-DF3-opt2", "program": "VASP 6.6.1", "values": {"volume": 15.79, "a": 10.068, "b": 5.27, "c": 7.141}, "minus_measured": {"volume": -0.04, "a": 0.046, "b": -0.017, "c": -0.03}, "volume_above_measured_percent": -0.3}], "meta-GGAs": [{"method": "LAK", "program": "VASP 6.6.1", "values": {"volume": 16.66, "a": 10.325, "b": 5.316, "c": 7.285}, "minus_measured": {"volume": 0.83, "a": 0.303, "b": 0.029, "c": 0.114}, "volume_above_measured_percent": 5.2}, {"method": "MS2", "program": "VASP 6.6.1", "values": {"volume": 15.91, "a": 10.166, "b": 5.262, "c": 7.137}, "minus_measured": {"volume": 0.08, "a": 0.144, "b": -0.025, "c": -0.034}, "volume_above_measured_percent": 0.5}, {"method": "revTPSS", "program": "VASP 6.6.1", "values": {"volume": 15.92, "a": 10.138, "b": 5.279, "c": 7.137}, "minus_measured": {"volume": 0.09, "a": 0.116, "b": -0.008, "c": -0.034}, "volume_above_measured_percent": 0.5}, {"method": "r²SCAN", "program": "our DFT code", "values": {"volume": 16.1, "a": 10.195, "b": 5.273, "c": 7.188}, "minus_measured": {"volume": 0.27, "a": 0.173, "b": -0.014, "c": 0.017}, "volume_above_measured_percent": 1.7, "vCPU_hours": 0.39, "longest_run": "Our DFT code, r²SCAN relaxation (24 atoms, 36 k-points, 9 steps): 34 s on 16 vCPUs (Intel Xeon)"}, {"method": "r²SCAN", "program": "VASP 6.6.1", "values": {"volume": 16.08, "a": 10.188, "b": 5.273, "c": 7.184}, "minus_measured": {"volume": 0.25, "a": 0.166, "b": -0.014, "c": 0.013}, "volume_above_measured_percent": 1.6}, {"method": "r²SCAN", "program": "ABINIT 10.8.3", "values": {"volume": 16.1, "a": 10.204, "b": 5.28, "c": 7.174}, "minus_measured": {"volume": 0.27, "a": 0.182, "b": -0.007, "c": 0.003}, "volume_above_measured_percent": 1.7}, {"method": "r²SCAN+D3", "program": "our DFT code", "values": {"volume": 15.7, "a": 10.058, "b": 5.251, "c": 7.136}, "minus_measured": {"volume": -0.13, "a": 0.036, "b": -0.036, "c": -0.035}, "volume_above_measured_percent": -0.8, "vCPU_hours": 0.41, "longest_run": "Our DFT code, r²SCAN+D3 single point (24 atoms, 36 k-points, spin-polarised): 56 s on 4 vCPUs (Intel Xeon)"}, {"method": "r²SCAN+D4", "program": "our DFT code", "values": {"volume": 15.95, "a": 10.123, "b": 5.254, "c": 7.198}, "minus_measured": {"volume": 0.12, "a": 0.101, "b": -0.033, "c": 0.027}, "volume_above_measured_percent": 0.8, "vCPU_hours": 0.37, "longest_run": "Our DFT code, r²SCAN+D4 single point (24 atoms, 36 k-points, spin-polarised): 34 s on 4 vCPUs (AMD EPYC)"}, {"method": "r²SCAN+rVV10", "program": "our DFT code", "values": {"volume": 15.55, "a": 10.026, "b": 5.247, "c": 7.093}, "minus_measured": {"volume": -0.28, "a": 0.004, "b": -0.04, "c": -0.078}, "volume_above_measured_percent": -1.8, "vCPU_hours": 0.52, "longest_run": "Our DFT code, r²SCAN+rVV10 relaxation (24 atoms, 36 k-points, 9 steps): 18 s on 16 vCPUs (AMD EPYC)"}, {"method": "SCAN", "program": "VASP 6.6.1", "values": {"volume": 15.9, "a": 10.138, "b": 5.261, "c": 7.156}, "minus_measured": {"volume": 0.07, "a": 0.116, "b": -0.026, "c": -0.015}, "volume_above_measured_percent": 0.5}], "functionals with a Hubbard U": [{"method": "PBE+U", "program": "our DFT code", "values": {"volume": 17.46, "a": 10.623, "b": 5.328, "c": 7.403}, "minus_measured": {"volume": 1.63, "a": 0.601, "b": 0.041, "c": 0.232}, "volume_above_measured_percent": 10.3, "vCPU_hours": 0.41, "longest_run": "Our DFT code, PBE+U single point (24 atoms, 36 k-points, spin-polarised): 35 s on 4 vCPUs (AMD EPYC)"}], "hybrid functionals": [{"method": "B3LYP", "program": "our DFT code", "caution": "Some of these results are doubtful; see the notes after them.", "values": {"volume": 19.07, "a": 10.961, "b": 5.299, "c": 7.879}, "minus_measured": {"volume": 3.24, "a": 0.939, "b": 0.012, "c": 0.708}, "volume_above_measured_percent": 20.4, "vCPU_hours": 1.3, "longest_run": "Our DFT code, B3LYP relaxation (24 atoms, 18 k-points, 10 steps): 85 s on 16 vCPUs (AMD EPYC)"}, {"method": "HSE06", "program": "our DFT code", "values": {"volume": 17.18, "a": 10.524, "b": 5.261, "c": 7.447}, "minus_measured": {"volume": 1.35, "a": 0.502, "b": -0.026, "c": 0.276}, "volume_above_measured_percent": 8.5, "vCPU_hours": 1.2, "longest_run": "Our DFT code, HSE06 relaxation (24 atoms, 18 k-points, 8 steps): 76 s on 16 vCPUs (AMD EPYC)"}, {"method": "HSE06+D3", "program": "our DFT code", "values": {"volume": 15.55, "a": 10.025, "b": 5.212, "c": 7.143}, "minus_measured": {"volume": -0.28, "a": 0.003, "b": -0.075, "c": -0.028}, "volume_above_measured_percent": -1.8, "vCPU_hours": 1.1, "longest_run": "Our DFT code, HSE06+D3 relaxation (24 atoms, 18 k-points, 7 steps): 97 s on 16 vCPUs (Intel Xeon)"}, {"method": "HSEsol", "program": "our DFT code", "values": {"volume": 15.7, "a": 10.13, "b": 5.214, "c": 7.136}, "minus_measured": {"volume": -0.13, "a": 0.108, "b": -0.073, "c": -0.035}, "volume_above_measured_percent": -0.8, "vCPU_hours": 3.6, "longest_run": "Our DFT code, HSEsol relaxation (24 atoms, 18 k-points, 9 steps): 8.5 min on 16 vCPUs (AMD EPYC)"}, {"method": "PBE0", "program": "our DFT code", "values": {"volume": 17.03, "a": 10.481, "b": 5.261, "c": 7.412}, "minus_measured": {"volume": 1.2, "a": 0.459, "b": -0.026, "c": 0.241}, "volume_above_measured_percent": 7.6, "vCPU_hours": 1.2, "longest_run": "Our DFT code, PBE0 relaxation (24 atoms, 18 k-points, 8 steps): 95 s on 16 vCPUs (AMD EPYC)"}, {"method": "r²SCAN0", "program": "our DFT code", "values": {"volume": 16.09, "a": 10.204, "b": 5.237, "c": 7.225}, "minus_measured": {"volume": 0.26, "a": 0.182, "b": -0.05, "c": 0.054}, "volume_above_measured_percent": 1.6, "vCPU_hours": 1.7, "longest_run": "Our DFT code, r²SCAN0 relaxation (24 atoms, 18 k-points, 6 steps): 4.4 min on 16 vCPUs (AMD EPYC)"}, {"method": "r²SCANh", "program": "our DFT code", "values": {"volume": 16.09, "a": 10.199, "b": 5.258, "c": 7.203}, "minus_measured": {"volume": 0.26, "a": 0.177, "b": -0.029, "c": 0.032}, "volume_above_measured_percent": 1.7, "vCPU_hours": 1.1, "longest_run": "Our DFT code, r²SCANh relaxation (24 atoms, 18 k-points, 6 steps): 89 s on 16 vCPUs (AMD EPYC)"}]}, "without_a_value": [{"methods": ["r²SCAN-L in VASP"], "why": "Our set-up doesn't run it."}, {"methods": ["OFR2 in VASP"], "why": "Our set-up doesn't run it."}], "notes_on_the_results": {"notes_on_several_methods": [{"methods": ["BLYP", "revPBE", "RPBE", "B3LYP"], "note": "Its layers, chains or molecules are all but unbound in this functional, so its volume probably depends on where the relaxation stopped."}]}}